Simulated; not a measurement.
{"formula": "ICl", "space_group": "P2_1/c", "property": "cell", "units": {"volume": "Å³ per atom", "a": "Å", "b": "Å", "c": "Å", "β": "degrees"}, "notes": ["The measured volume is a single paper's, mostly at room temperature, and other papers' can differ from it by 1 or 2%.", "A calculated cell leaves out zero-point and thermal expansion, unless its method names them.", "The starting structure is a measured one from the Crystallography Open Database, with 16 atoms in the primitive cell.", "The measured cell has been carried to the calculated one's setting, which needn't be its paper's.", "A method without structure_from relaxed the crystal itself. Its time sums all of its runs on this crystal, with any search of magnetic orders. A method with structure_from starts from that ground state, whose runs its time leaves out, and so does one with relaxed_again_from, which then relaxes the crystal by its own method. Runs on elements and free atoms, which many crystals share, are mostly left out too. Machines differ, so like runs' times can differ severalfold. K-points are counted before symmetry."], "notes_on_several_methods": [{"methods": ["MACE-MPA-0 (a learned potential that was trained on PBE), at its own relaxed structure and not DFT's", "PET-MAD (a learned potential that was trained on r²SCAN), at its own relaxed structure and not DFT's", "PET-OMat (a learned potential that was trained on PBE), at its own relaxed structure and not DFT's", "PET-OMATPES (a learned potential that was trained on r²SCAN), at its own relaxed structure and not DFT's"], "note": "If its parts are held together only weakly, the volume can be far off, since the energy then changes little with the gaps between them and no potential has dispersion."}], "caution": "Some of these results are doubtful; see the notes after them.", "measured": [{"quantity": "volume", "value": 35.72, "conditions": "at an unlisted temperature", "source": "Wyckoff, Crystal Structures, volume 1, 1963; COD 9008992"}, {"quantity": "a", "value": 12.357, "conditions": "at an unlisted temperature", "source": "Wyckoff, Crystal Structures, volume 1, 1963; COD 9008992"}, {"quantity": "b", "value": 4.38, "conditions": "at an unlisted temperature", "source": "Wyckoff, Crystal Structures, volume 1, 1963; COD 9008992"}, {"quantity": "c", "value": 11.9, "conditions": "at an unlisted temperature", "source": "Wyckoff, Crystal Structures, volume 1, 1963; COD 9008992"}, {"quantity": "β", "value": 117.45, "conditions": "at an unlisted temperature", "source": "Wyckoff, Crystal Structures, volume 1, 1963; COD 9008992"}], "calculated": {"learned potentials": [{"method": "MACE-MPA-0 (a learned potential that was trained on PBE), at its own relaxed structure and not DFT's", "program": "UPET 0.3.1; MACE 0.3.16; ASE 3.30", "calculation": "a look by learned potentials", "values": {"volume": 44.44}, "minus_measured": {"volume": 8.72}, "vCPU_hours": 0.91, "longest_run": "The learned potentials MACE-MPA-0, PET-MAD, PET-OMat and PET-OMATPES, relaxation in each (10 atoms): 75 s on 4 vCPUs (AMD EPYC)", "time_is_shared_with": ["PET-MAD", "PET-OMATPES", "PET-OMat"]}, {"method": "PET-MAD (a learned potential that was trained on r²SCAN), at its own relaxed structure and not DFT's", "program": "UPET 0.3.1; MACE 0.3.16; ASE 3.30", "calculation": "a look by learned potentials", "values": {"volume": 36.73}, "minus_measured": {"volume": 1.01}, "vCPU_hours": 0.91, "longest_run": "The learned potentials MACE-MPA-0, PET-MAD, PET-OMat and PET-OMATPES, relaxation in each (10 atoms): 75 s on 4 vCPUs (AMD EPYC)", "time_is_shared_with": ["PET-OMATPES", "PET-OMat", "MACE-MPA-0"]}, {"method": "PET-OMat (a learned potential that was trained on PBE), at its own relaxed structure and not DFT's", "program": "UPET 0.3.1; MACE 0.3.16; ASE 3.30", "calculation": "a look by learned potentials", "values": {"volume": 46.87}, "minus_measured": {"volume": 11.15}, "vCPU_hours": 0.91, "longest_run": "The learned potentials MACE-MPA-0, PET-MAD, PET-OMat and PET-OMATPES, relaxation in each (10 atoms): 75 s on 4 vCPUs (AMD EPYC)", "time_is_shared_with": ["PET-MAD", "PET-OMATPES", "MACE-MPA-0"]}, {"method": "PET-OMATPES (a learned potential that was trained on r²SCAN), at its own relaxed structure and not DFT's", "program": "UPET 0.3.1; MACE 0.3.16; ASE 3.30", "calculation": "a look by learned potentials", "values": {"volume": 37.48}, "minus_measured": {"volume": 1.76}, "vCPU_hours": 0.91, "longest_run": "The learned potentials MACE-MPA-0, PET-MAD, PET-OMat and PET-OMATPES, relaxation in each (10 atoms): 75 s on 4 vCPUs (AMD EPYC)", "time_is_shared_with": ["PET-MAD", "PET-OMat", "MACE-MPA-0"]}], "the local density approximation": [{"method": "LDA", "program": "our DFT code", "values": {"volume": 29.91, "a": 11.216, "b": 4.174, "c": 11.593, "β": 118.15}, "minus_measured": {"volume": -5.81, "a": -1.141, "b": -0.206, "c": -0.307, "β": 0.7}, "volume_above_measured_percent": -16.3, "vCPU_hours": 0.25, "longest_run": "Our DFT code, LDA relaxation (16 atoms, 18 k-points, 15 steps): 27 s on 4 vCPUs (AMD EPYC)"}], "GGAs": [{"method": "BLYP", "program": "our DFT code", "caution": "Some of these results are doubtful; see the notes after them.", "values": {"volume": 147.56}, "minus_measured": {"volume": 111.84}, "volume_above_measured_percent": 313.1, "vCPU_hours": 1.2, "longest_run": "Our DFT code, BLYP relaxation, unconverged (16 atoms, 18 k-points, 30 steps): 3.6 min on 4 vCPUs (AMD EPYC)"}, {"method": "PBE", "program": "VASP 6.6.1", "caution": "Some of these results are doubtful; see the notes after them.", "values": {"volume": 49.93}, "minus_measured": {"volume": 14.21}, "volume_above_measured_percent": 39.8}, {"method": "PBE", "program": "our DFT code", "caution": "Some of these results are doubtful; see the notes after them.", "values": {"volume": 49.77}, "minus_measured": {"volume": 14.05}, "volume_above_measured_percent": 39.3, "vCPU_hours": 0.32, "longest_run": "Our DFT code, PBE relaxation (16 atoms, 18 k-points, 22 steps): 69 s on 4 vCPUs (AMD EPYC)"}, {"method": "PBEsol", "program": "our DFT code", "values": {"volume": 35.75, "a": 12.364, "b": 4.329, "c": 11.706, "β": 114.08}, "minus_measured": {"volume": 0.03, "a": 0.007, "b": -0.051, "c": -0.194, "β": -3.37}, "volume_above_measured_percent": 0.1, "vCPU_hours": 0.22, "longest_run": "Our DFT code, PBEsol relaxation (16 atoms, 18 k-points, 11 steps): 25 s on 4 vCPUs (AMD EPYC)"}, {"method": "PBEsol", "program": "VASP 6.6.1", "values": {"volume": 35.84, "a": 12.394, "b": 4.331, "c": 11.692, "β": 114}, "minus_measured": {"volume": 0.12, "a": 0.037, "b": -0.049, "c": -0.208, "β": -3.45}, "volume_above_measured_percent": 0.3}, {"method": "revPBE", "program": "our DFT code", "caution": "Some of these results are doubtful; see the notes after them.", "values": {"volume": 72.56}, "minus_measured": {"volume": 36.84}, "volume_above_measured_percent": 103.1, "vCPU_hours": 0.65, "longest_run": "Our DFT code, revPBE relaxation (16 atoms, 18 k-points, 21 steps): 88 s on 4 vCPUs (AMD EPYC)"}, {"method": "RPBE", "program": "our DFT code", "caution": "Some of these results are doubtful; see the notes after them.", "values": {"volume": 61.4, "a": 13.547, "b": 6.382, "c": 12.136, "β": 110.56}, "minus_measured": {"volume": 25.68, "a": 1.19, "b": 2.002, "c": 0.236, "β": -6.89}, "volume_above_measured_percent": 71.9, "vCPU_hours": 0.38, "longest_run": "Our DFT code, RPBE relaxation (16 atoms, 18 k-points, 21 steps): 78 s on 4 vCPUs (AMD EPYC)"}], "GGAs with dispersion forces": [{"method": "BEEF-vdW", "program": "VASP 6.6.1", "values": {"volume": 41.76, "a": 12.659, "b": 4.822, "c": 12.025, "β": 114.45}, "minus_measured": {"volume": 6.04, "a": 0.302, "b": 0.442, "c": 0.125, "β": -3.0}, "volume_above_measured_percent": 16.9}, {"method": "optB86b-vdW", "program": "VASP 6.6.1", "values": {"volume": 33.25, "a": 11.769, "b": 4.291, "c": 11.812, "β": 116.87}, "minus_measured": {"volume": -2.47, "a": -0.588, "b": -0.089, "c": -0.088, "β": -0.58}, "volume_above_measured_percent": -6.9}, {"method": "optB88-vdW", "program": "VASP 6.6.1", "values": {"volume": 33.8, "a": 11.782, "b": 4.332, "c": 11.9, "β": 117.09}, "minus_measured": {"volume": -1.92, "a": -0.575, "b": -0.048, "c": 0.0, "β": -0.36}, "volume_above_measured_percent": -5.4}, {"method": "PBE+D3", "program": "our DFT code", "values": {"volume": 34.23, "a": 11.875, "b": 4.357, "c": 11.788, "β": 116.1}, "minus_measured": {"volume": -1.49, "a": -0.482, "b": -0.023, "c": -0.112, "β": -1.35}, "volume_above_measured_percent": -4.2, "vCPU_hours": 0.21, "longest_run": "Our DFT code, PBE+D3 relaxation (16 atoms, 18 k-points, 13 steps): 29 s on 4 vCPUs (AMD EPYC)"}, {"method": "rev-vdW-DF2", "program": "VASP 6.6.1", "values": {"volume": 33.43, "a": 11.766, "b": 4.31, "c": 11.828, "β": 116.9}, "minus_measured": {"volume": -2.29, "a": -0.591, "b": -0.07, "c": -0.072, "β": -0.55}, "volume_above_measured_percent": -6.4}, {"method": "revPBE+D3", "program": "our DFT code", "values": {"volume": 33.1, "a": 11.732, "b": 4.293, "c": 11.795, "β": 116.95}, "minus_measured": {"volume": -2.62, "a": -0.625, "b": -0.087, "c": -0.105, "β": -0.5}, "volume_above_measured_percent": -7.3, "vCPU_hours": 0.19, "longest_run": "Our DFT code, revPBE+D3 relaxation (16 atoms, 18 k-points, 12 steps): 28 s on 4 vCPUs (AMD EPYC)"}, {"method": "rVV10", "program": "VASP 6.6.1", "values": {"volume": 33.52, "a": 11.672, "b": 4.33, "c": 11.984, "β": 117.68}, "minus_measured": {"volume": -2.2, "a": -0.685, "b": -0.05, "c": 0.084, "β": 0.23}, "volume_above_measured_percent": -6.2}, {"method": "vdW-DF-cx", "program": "VASP 6.6.1", "values": {"volume": 33.3, "a": 11.862, "b": 4.263, "c": 11.747, "β": 116.26}, "minus_measured": {"volume": -2.42, "a": -0.495, "b": -0.117, "c": -0.153, "β": -1.19}, "volume_above_measured_percent": -6.8}, {"method": "vdW-DF2", "program": "VASP 6.6.1", "values": {"volume": 37.84, "a": 12.117, "b": 4.565, "c": 12.299, "β": 117.12}, "minus_measured": {"volume": 2.12, "a": -0.24, "b": 0.185, "c": 0.399, "β": -0.33}, "volume_above_measured_percent": 5.9}, {"method": "vdW-DF3-opt2", "program": "VASP 6.6.1", "values": {"volume": 32.5, "a": 11.639, "b": 4.263, "c": 11.802, "β": 117.37}, "minus_measured": {"volume": -3.22, "a": -0.718, "b": -0.117, "c": -0.098, "β": -0.08}, "volume_above_measured_percent": -9.0}], "meta-GGAs": [{"method": "LAK", "program": "VASP 6.6.1", "values": {"volume": 35.66, "a": 12.015, "b": 4.46, "c": 11.91, "β": 116.62}, "minus_measured": {"volume": -0.06, "a": -0.342, "b": 0.08, "c": 0.01, "β": -0.83}, "volume_above_measured_percent": -0.2}, {"method": "MS2", "program": "VASP 6.6.1", "caution": "Some of these results are doubtful; see the notes after them.", "values": {"volume": 39.7, "a": 12.915, "b": 4.562, "c": 11.776, "β": 113.72}, "minus_measured": {"volume": 3.98, "a": 0.558, "b": 0.182, "c": -0.124, "β": -3.73}, "volume_above_measured_percent": 11.1}, {"method": "revTPSS", "program": "VASP 6.6.1", "caution": "Some of these results are doubtful; see the notes after them.", "values": {"volume": 58.78}, "minus_measured": {"volume": 23.06}, "volume_above_measured_percent": 64.6}, {"method": "r²SCAN", "program": "our DFT code", "values": {"volume": 37.33, "a": 12.528, "b": 4.435, "c": 11.821, "β": 114.58}, "minus_measured": {"volume": 1.61, "a": 0.171, "b": 0.055, "c": -0.079, "β": -2.87}, "volume_above_measured_percent": 4.5, "vCPU_hours": 0.48, "longest_run": "Our DFT code, r²SCAN relaxation (16 atoms, 18 k-points, 12 steps): 20 s on 16 vCPUs (AMD EPYC)"}, {"method": "r²SCAN", "program": "VASP 6.6.1", "values": {"volume": 37.29, "a": 12.532, "b": 4.433, "c": 11.811, "β": 114.57}, "minus_measured": {"volume": 1.57, "a": 0.175, "b": 0.053, "c": -0.089, "β": -2.88}, "volume_above_measured_percent": 4.4}, {"method": "r²SCAN", "program": "ABINIT 10.8.3", "values": {"volume": 37.33, "a": 12.49, "b": 4.439, "c": 11.85, "β": 114.63}, "minus_measured": {"volume": 1.61, "a": 0.133, "b": 0.059, "c": -0.05, "β": -2.82}, "volume_above_measured_percent": 4.5}, {"method": "r²SCAN+D3", "program": "our DFT code", "values": {"volume": 34.37, "a": 12.01, "b": 4.338, "c": 11.736, "β": 115.92}, "minus_measured": {"volume": -1.35, "a": -0.347, "b": -0.042, "c": -0.164, "β": -1.53}, "volume_above_measured_percent": -3.8, "vCPU_hours": 0.43, "longest_run": "Our DFT code, r²SCAN+D3 relaxation (16 atoms, 18 k-points, 11 steps): 19 s on 16 vCPUs (AMD EPYC)"}, {"method": "r²SCAN+D4", "program": "our DFT code", "values": {"volume": 34.89, "a": 12.101, "b": 4.355, "c": 11.749, "β": 115.64}, "minus_measured": {"volume": -0.83, "a": -0.256, "b": -0.025, "c": -0.151, "β": -1.81}, "volume_above_measured_percent": -2.3, "vCPU_hours": 0.44, "longest_run": "Our DFT code, r²SCAN+D4 relaxation (16 atoms, 72 k-points, 2 steps): 24 s on 16 vCPUs (Intel Xeon)"}, {"method": "r²SCAN+rVV10", "program": "our DFT code", "values": {"volume": 33.34, "a": 11.873, "b": 4.282, "c": 11.72, "β": 116.43}, "minus_measured": {"volume": -2.38, "a": -0.484, "b": -0.098, "c": -0.18, "β": -1.02}, "volume_above_measured_percent": -6.7, "vCPU_hours": 0.43, "longest_run": "Our DFT code, r²SCAN+rVV10 relaxation (16 atoms, 18 k-points, 12 steps): 15 s on 16 vCPUs (AMD EPYC)"}, {"method": "r²SCAN-L", "program": "VASP 6.6.1", "values": {"volume": 36.69, "a": 12.392, "b": 4.419, "c": 11.836, "β": 115.09}, "minus_measured": {"volume": 0.97, "a": 0.035, "b": 0.039, "c": -0.064, "β": -2.36}, "volume_above_measured_percent": 2.7}, {"method": "SCAN", "program": "VASP 6.6.1", "values": {"volume": 35.74, "a": 12.31, "b": 4.354, "c": 11.748, "β": 114.77}, "minus_measured": {"volume": 0.02, "a": -0.047, "b": -0.026, "c": -0.152, "β": -2.68}, "volume_above_measured_percent": 0.0}], "hybrid functionals": [{"method": "B3LYP", "program": "our DFT code", "caution": "Some of these results are doubtful; see the notes after them.", "values": {"volume": 117.96}, "minus_measured": {"volume": 82.24}, "volume_above_measured_percent": 230.2, "vCPU_hours": 3.8, "longest_run": "Our DFT code, B3LYP relaxation (16 atoms, 15 k-points, 25 steps): 9.2 min on 16 vCPUs (AMD EPYC)"}, {"method": "HSE06", "program": "our DFT code", "caution": "Some of these results are doubtful; see the notes after them.", "values": {"volume": 45.54, "a": 13.167, "b": 5.055, "c": 11.846, "β": 112.47}, "minus_measured": {"volume": 9.82, "a": 0.81, "b": 0.675, "c": -0.054, "β": -4.98}, "volume_above_measured_percent": 27.5, "vCPU_hours": 1.9, "longest_run": "Our DFT code, HSE06 relaxation (16 atoms, 15 k-points, 13 steps): 2.8 min on 16 vCPUs (Intel Xeon)"}, {"method": "HSE06", "program": "VASP 6.6.1", "caution": "Some of these results are doubtful; see the notes after them.", "values": {"volume": 44.97, "a": 13.195, "b": 4.998, "c": 11.829, "β": 112.72}, "minus_measured": {"volume": 9.25, "a": 0.838, "b": 0.618, "c": -0.071, "β": -4.73}, "volume_above_measured_percent": 25.9}, {"method": "HSE06+D3", "program": "our DFT code", "values": {"volume": 33.2, "a": 11.904, "b": 4.294, "c": 11.622, "β": 116.59}, "minus_measured": {"volume": -2.52, "a": -0.453, "b": -0.086, "c": -0.278, "β": -0.86}, "volume_above_measured_percent": -7.1, "vCPU_hours": 1.3, "longest_run": "Our DFT code, HSE06+D3 relaxation (16 atoms, 15 k-points, 8 steps): 90 s on 16 vCPUs (AMD EPYC)"}, {"method": "HSEsol", "program": "our DFT code", "values": {"volume": 36.64, "a": 12.709, "b": 4.342, "c": 11.649, "β": 114.22}, "minus_measured": {"volume": 0.92, "a": 0.352, "b": -0.038, "c": -0.251, "β": -3.23}, "volume_above_measured_percent": 2.6, "vCPU_hours": 12, "longest_run": "Our DFT code, HSEsol relaxation (16 atoms, 15 k-points, 8 steps): 41 min on 16 vCPUs (Intel Xeon)"}, {"method": "PBE0", "program": "our DFT code", "caution": "Some of these results are doubtful; see the notes after them.", "values": {"volume": 45.6, "a": 13.282, "b": 5.028, "c": 11.838, "β": 112.65}, "minus_measured": {"volume": 9.88, "a": 0.925, "b": 0.648, "c": -0.062, "β": -4.8}, "volume_above_measured_percent": 27.7, "vCPU_hours": 2.5, "longest_run": "Our DFT code, PBE0 relaxation (16 atoms, 15 k-points, 15 steps): 4.8 min on 16 vCPUs (Intel Xeon)"}, {"method": "r²SCAN0", "program": "our DFT code", "values": {"volume": 37.52, "a": 12.752, "b": 4.41, "c": 11.765, "β": 114.87}, "minus_measured": {"volume": 1.8, "a": 0.395, "b": 0.03, "c": -0.135, "β": -2.58}, "volume_above_measured_percent": 5.0, "vCPU_hours": 1.4, "longest_run": "Our DFT code, r²SCAN0 relaxation (16 atoms, 15 k-points, 9 steps): 2.3 min on 16 vCPUs (AMD EPYC)"}, {"method": "r²SCANh", "program": "our DFT code", "values": {"volume": 37.34, "a": 12.592, "b": 4.433, "c": 11.789, "β": 114.79}, "minus_measured": {"volume": 1.62, "a": 0.235, "b": 0.053, "c": -0.111, "β": -2.66}, "volume_above_measured_percent": 4.5, "vCPU_hours": 1.1, "longest_run": "Our DFT code, r²SCANh relaxation (16 atoms, 15 k-points, 7 steps): 77 s on 16 vCPUs (AMD EPYC)"}]}, "without_a_value": [{"methods": ["AM05 in VASP"], "why": "It gave no result. The electrons did not reach self-consistency."}, {"methods": ["OFR2 in VASP"], "why": "Our set-up doesn't run it."}], "notes_on_the_results": {"notes_on_several_methods": [{"methods": ["BLYP", "PBE", "revPBE", "RPBE", "MS2", "revTPSS", "B3LYP", "HSE06", "PBE0"], "note": "Its relaxation moved far from the starting structure, so its bonding may differ from the real crystal's."}, {"methods": ["BLYP", "PBE", "revPBE", "RPBE", "revTPSS", "B3LYP", "HSE06", "PBE0"], "note": "Its layers, chains or molecules are all but unbound in this functional, so its volume probably depends on where the relaxation stopped."}]}}